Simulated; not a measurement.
{"formula": "ZnSe", "space_group": "F-43m", "property": "heat capacity and entropy", "units": {"heat capacity": "J/(K·mol of atoms)"}, "notes": ["A measured heat capacity is at constant pressure, and so tends to lie above one at constant volume. It also includes any share of the spins and of the conduction electrons.", "The starting structure is a measured one from the Crystallography Open Database, with 2 atoms in the primitive cell.", "A method without structure_from relaxed the crystal itself. Its time sums all of its runs on this crystal, with any search of magnetic orders. A method with structure_from starts from that ground state, whose runs its time leaves out, and so does one with relaxed_again_from, which then relaxes the crystal by its own method. Runs on elements and free atoms, which many crystals share, are mostly left out too. Machines differ, so like runs' times can differ severalfold. K-points are counted before symmetry."], "measured": [{"quantity": "heat capacity", "value": 25, "conditions": "at 298 K", "source": "quoted by Naydenov and Pritula, arXiv:2312.01095, 2023"}], "calculated": {"learned potentials": [{"method": "PET-MAD, harmonic, at constant volume, on a structure that the potential relaxed and DFT didn't, at 298 K", "program": "the learned potential PET-MAD", "relaxed_again_from": "r²SCAN", "calculation": "harmonic phonons in a learned potential", "values": {"heat capacity": 23.7}, "minus_measured": {"heat capacity": -1.3}, "vCPU_hours": 0.026, "longest_run": "phonopy, phonon spectrum and thermal properties from given force constants (2 atoms): 2 s on 4 vCPUs (AMD EPYC)"}, {"method": "PET-MAD, quasi-harmonic to first order, at constant pressure, on a structure that the potential relaxed and DFT didn't, at 300 K", "program": "the learned potential PET-MAD", "relaxed_again_from": "r²SCAN", "calculation": "quasi-harmonic phonons in a learned potential", "values": {"heat capacity": 23.9}, "minus_measured": {"heat capacity": -1.1}, "vCPU_hours": 0.033, "longest_run": "The learned potential PET-MAD, relaxation, and quasi-harmonic phonons in supercells (2-atom unit cell): 20 s on 4 vCPUs (AMD EPYC)"}, {"method": "PET-OMAD, harmonic, at constant volume, on a structure that the potential relaxed and DFT didn't, at 298 K", "program": "the learned potential PET-OMAD", "relaxed_again_from": "r²SCAN", "calculation": "harmonic phonons in a learned potential", "values": {"heat capacity": 23.7}, "minus_measured": {"heat capacity": -1.3}, "vCPU_hours": 0.021, "longest_run": "phonopy, phonon dispersion from given force constants (2 atoms): 2 s on 4 vCPUs (AMD EPYC)"}, {"method": "PET-OMAD, quasi-harmonic to first order, at constant pressure, on a structure that the potential relaxed and DFT didn't, at 300 K", "program": "the learned potential PET-OMAD", "relaxed_again_from": "r²SCAN", "calculation": "quasi-harmonic phonons in a learned potential", "values": {"heat capacity": 23.8}, "minus_measured": {"heat capacity": -1.2}, "vCPU_hours": 0.038, "longest_run": "The learned potential PET-OMAD, relaxation, and quasi-harmonic phonons in supercells (2-atom unit cell): 26 s on 4 vCPUs (AMD EPYC)"}, {"method": "PET-OMat, harmonic, at constant volume, on a structure that the potential relaxed and DFT didn't, at 298 K", "program": "the learned potential PET-OMat", "relaxed_again_from": "r²SCAN", "calculation": "harmonic phonons in a learned potential", "values": {"heat capacity": 23.8}, "minus_measured": {"heat capacity": -1.2}, "vCPU_hours": 0.017, "longest_run": "phonopy, phonon spectrum and thermal properties from given force constants (2 atoms): 2 s on 4 vCPUs (AMD EPYC)"}, {"method": "PET-OMat, quasi-harmonic to first order, at constant pressure, on a structure that the potential relaxed and DFT didn't, at 300 K", "program": "the learned potential PET-OMat", "relaxed_again_from": "r²SCAN", "calculation": "quasi-harmonic phonons in a learned potential", "values": {"heat capacity": 24.0}, "minus_measured": {"heat capacity": -1.0}, "vCPU_hours": 0.03, "longest_run": "The learned potential PET-OMat, relaxation, and quasi-harmonic phonons in supercells (2-atom unit cell): 18 s on 4 vCPUs (AMD EPYC)"}], "GGAs": [{"method": "PBEsol, quasi-harmonic to first order, at constant pressure, with the electrons' part, if any, at 300 K, on the crystal relaxed again in that", "program": "The DFT code; the learned potential PET-OMAD; the learned potential PET-MAD; the learned potential PET-OMat", "relaxed_again_from": "r²SCAN", "calculation": "quasi-harmonic phonons", "notes": ["Learned potentials only chose its wavevectors and screened its stability."], "values": {"heat capacity": 23.8}, "minus_measured": {"heat capacity": -1.2}, "vCPU_hours": 1.4, "longest_run": "PBEsol single point (12 atoms, 96 k-points): 66 s on 4 vCPUs (Intel Xeon)"}], "meta-GGAs": [{"method": "r²SCAN, quasi-harmonic to first order, at constant pressure, with the electrons' part, if any, at 300 K", "program": "The DFT code; the learned potential PET-OMAD; the learned potential PET-MAD; the learned potential PET-OMat", "structure_from": "r²SCAN", "calculation": "quasi-harmonic phonons", "notes": ["Learned potentials only chose its wavevectors and screened its stability."], "values": {"heat capacity": 23.8}, "minus_measured": {"heat capacity": -1.2}, "vCPU_hours": 4.0, "longest_run": "r²SCAN single point (12 atoms, 96 k-points): 2.2 min on 4 vCPUs (Intel Xeon)"}]}}